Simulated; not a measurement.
{"formula": "Ba2ZnSi2O7", "space_group": "C2/c", "property": "cell", "units": {"volume": "Å³ per atom", "a": "Å", "b": "Å", "c": "Å", "β": "degrees"}, "notes": ["The measured volume is a single paper's, mostly at room temperature, and other papers' can differ from it by 1 or 2%.", "A calculated cell leaves out zero-point and thermal expansion, unless its method names them.", "The starting structure is a measured one from the Crystallography Open Database, with 24 atoms in the primitive cell.", "The measured cell has been carried to the calculated one's setting, which needn't be its paper's.", "A method without structure_from relaxed the crystal itself. Its time sums all of its runs on this crystal, with any search of magnetic orders. A method with structure_from starts from that ground state, whose runs its time leaves out, and so does one with relaxed_again_from, which then relaxes the crystal by its own method. Runs on elements and free atoms, which many crystals share, are mostly left out too. Machines differ, so like runs' times can differ severalfold. K-points are counted before symmetry."], "measured": [{"quantity": "volume", "value": 14.81, "conditions": "at an unlisted temperature", "source": "Kaiser and Jeitschko, Zeitschrift für Kristallographie - New Crystal Structures 217, 25, 2002; COD 8100589"}, {"quantity": "a", "value": 8.434, "conditions": "at an unlisted temperature", "source": "Kaiser and Jeitschko, Zeitschrift für Kristallographie - New Crystal Structures 217, 25, 2002; COD 8100589"}, {"quantity": "b", "value": 10.722, "conditions": "at an unlisted temperature", "source": "Kaiser and Jeitschko, Zeitschrift für Kristallographie - New Crystal Structures 217, 25, 2002; COD 8100589"}, {"quantity": "c", "value": 8.436, "conditions": "at an unlisted temperature", "source": "Kaiser and Jeitschko, Zeitschrift für Kristallographie - New Crystal Structures 217, 25, 2002; COD 8100589"}, {"quantity": "β", "value": 111.3, "conditions": "at an unlisted temperature", "source": "Kaiser and Jeitschko, Zeitschrift für Kristallographie - New Crystal Structures 217, 25, 2002; COD 8100589"}], "calculated": {"the local density approximation": [{"method": "LDA", "program": "dft", "values": {"volume": 14.16, "a": 8.319, "b": 10.534, "c": 8.329, "β": 111.41}, "minus_measured": {"volume": -0.65, "a": -0.115, "b": -0.188, "c": -0.107, "β": 0.11}, "volume_above_measured_percent": -4.4, "vCPU_hours": 0.19, "longest_run": "LDA single point with band energies (24 atoms, 30 k-points, bands at 76 k-points): 17 s on 16 vCPUs (AMD EPYC)"}], "GGAs": [{"method": "BLYP", "program": "dft", "values": {"volume": 15.87, "a": 8.611, "b": 10.96, "c": 8.629, "β": 110.75}, "minus_measured": {"volume": 1.06, "a": 0.177, "b": 0.238, "c": 0.193, "β": -0.55}, "volume_above_measured_percent": 7.1, "vCPU_hours": 0.15, "longest_run": "BLYP single point (24 atoms, 30 k-points, spin-polarised): 14 s on 4 vCPUs (AMD EPYC)"}, {"method": "PBE", "program": "dft", "values": {"volume": 15.33, "a": 8.524, "b": 10.829, "c": 8.538, "β": 111}, "minus_measured": {"volume": 0.52, "a": 0.09, "b": 0.107, "c": 0.102, "β": -0.3}, "volume_above_measured_percent": 3.5, "vCPU_hours": 0.18, "longest_run": "PBE single point (24 atoms, 120 k-points): 16 s on 16 vCPUs (AMD EPYC)"}, {"method": "PBEsol", "program": "dft", "values": {"volume": 14.67, "a": 8.411, "b": 10.668, "c": 8.423, "β": 111.26}, "minus_measured": {"volume": -0.14, "a": -0.023, "b": -0.054, "c": -0.013, "β": -0.04}, "volume_above_measured_percent": -0.9, "vCPU_hours": 0.17, "longest_run": "PBEsol single point (24 atoms, 30 k-points, spin-polarised): 14 s on 4 vCPUs (AMD EPYC)"}, {"method": "revPBE", "program": "dft", "values": {"volume": 15.78, "a": 8.597, "b": 10.938, "c": 8.614, "β": 110.79}, "minus_measured": {"volume": 0.97, "a": 0.163, "b": 0.216, "c": 0.178, "β": -0.51}, "volume_above_measured_percent": 6.5, "vCPU_hours": 0.24, "longest_run": "revPBE single point with band energies (24 atoms, 30 k-points, bands at 72 k-points): 20 s on 16 vCPUs (Intel Xeon)"}, {"method": "RPBE", "program": "dft", "values": {"volume": 15.93, "a": 8.623, "b": 10.974, "c": 8.642, "β": 110.73}, "minus_measured": {"volume": 1.12, "a": 0.189, "b": 0.252, "c": 0.206, "β": -0.57}, "volume_above_measured_percent": 7.6, "vCPU_hours": 0.14, "longest_run": "RPBE single point (24 atoms, 30 k-points, spin-polarised): 13 s on 4 vCPUs (AMD EPYC)"}], "GGAs with dispersion forces": [{"method": "PBE+D3", "program": "dft", "values": {"volume": 14.94, "a": 8.46, "b": 10.731, "c": 8.475, "β": 111.26}, "minus_measured": {"volume": 0.13, "a": 0.026, "b": 0.009, "c": 0.039, "β": -0.04}, "volume_above_measured_percent": 0.9, "vCPU_hours": 0.13, "longest_run": "PBE+D3 single point (24 atoms, 30 k-points, spin-polarised): 14 s on 4 vCPUs (AMD EPYC)"}, {"method": "revPBE+D3", "program": "dft", "values": {"volume": 15.01, "a": 8.467, "b": 10.767, "c": 8.485, "β": 111.29}, "minus_measured": {"volume": 0.2, "a": 0.033, "b": 0.045, "c": 0.049, "β": -0.01}, "volume_above_measured_percent": 1.4, "vCPU_hours": 0.17, "longest_run": "revPBE+D3 single point (24 atoms, 30 k-points, spin-polarised): 13 s on 4 vCPUs (AMD EPYC)"}], "meta-GGAs": [{"method": "r²SCAN", "program": "dft", "values": {"volume": 14.89, "a": 8.44, "b": 10.74, "c": 8.448, "β": 111.07}, "minus_measured": {"volume": 0.08, "a": 0.006, "b": 0.018, "c": 0.012, "β": -0.23}, "volume_above_measured_percent": 0.5, "vCPU_hours": 0.22, "longest_run": "r²SCAN single point (24 atoms, 120 k-points): 20 s on 16 vCPUs (Intel Xeon)"}, {"method": "r²SCAN+D3", "program": "dft", "values": {"volume": 14.71, "a": 8.41, "b": 10.695, "c": 8.422, "β": 111.22}, "minus_measured": {"volume": -0.1, "a": -0.024, "b": -0.027, "c": -0.014, "β": -0.08}, "volume_above_measured_percent": -0.6, "vCPU_hours": 0.26, "longest_run": "r²SCAN+D3 single point with band energies (24 atoms, 30 k-points, bands at 76 k-points): 21 s on 16 vCPUs (AMD EPYC)"}, {"method": "r²SCAN+D4", "program": "dft", "values": {"volume": 14.75, "a": 8.417, "b": 10.703, "c": 8.428, "β": 111.2}, "minus_measured": {"volume": -0.06, "a": -0.017, "b": -0.019, "c": -0.008, "β": -0.1}, "volume_above_measured_percent": -0.4, "vCPU_hours": 0.2, "longest_run": "r²SCAN+D4 single point with band energies (24 atoms, 30 k-points, bands at 76 k-points): 11 s on 16 vCPUs (AMD EPYC)"}, {"method": "r²SCAN+rVV10", "program": "dft", "values": {"volume": 14.68, "a": 8.408, "b": 10.68, "c": 8.419, "β": 111.27}, "minus_measured": {"volume": -0.13, "a": -0.026, "b": -0.042, "c": -0.017, "β": -0.03}, "volume_above_measured_percent": -0.9, "vCPU_hours": 0.23, "longest_run": "r²SCAN+rVV10 relaxation (24 atoms, 30 k-points, 6 steps): 15 s on 16 vCPUs (Intel Xeon)"}], "hybrid functionals": [{"method": "B3LYP", "program": "dft", "values": {"volume": 15.42, "a": 8.525, "b": 10.865, "c": 8.542, "β": 110.72}, "minus_measured": {"volume": 0.61, "a": 0.091, "b": 0.143, "c": 0.106, "β": -0.58}, "volume_above_measured_percent": 4.1, "vCPU_hours": 0.71, "longest_run": "B3LYP relaxation (24 atoms, 12 k-points, 6 steps): 46 s on 16 vCPUs (Intel Xeon)"}, {"method": "HSE06", "program": "dft", "values": {"volume": 14.98, "a": 8.45, "b": 10.753, "c": 8.466, "β": 110.86}, "minus_measured": {"volume": 0.17, "a": 0.016, "b": 0.031, "c": 0.03, "β": -0.44}, "volume_above_measured_percent": 1.1, "vCPU_hours": 0.58, "longest_run": "HSE06 relaxation (24 atoms, 12 k-points, 5 steps): 41 s on 16 vCPUs (Intel Xeon)"}, {"method": "HSE06+D3", "program": "dft", "values": {"volume": 14.49, "a": 8.371, "b": 10.628, "c": 8.391, "β": 111.29}, "minus_measured": {"volume": -0.32, "a": -0.063, "b": -0.094, "c": -0.045, "β": -0.01}, "volume_above_measured_percent": -2.1, "vCPU_hours": 0.54, "longest_run": "HSE06+D3 relaxation (24 atoms, 12 k-points, 6 steps): 32 s on 16 vCPUs (AMD EPYC)"}, {"method": "HSEsol", "program": "dft", "values": {"volume": 14.51, "a": 8.373, "b": 10.634, "c": 8.385, "β": 111.08}, "minus_measured": {"volume": -0.3, "a": -0.061, "b": -0.088, "c": -0.051, "β": -0.22}, "volume_above_measured_percent": -2.0, "vCPU_hours": 1.4, "longest_run": "HSEsol relaxation (24 atoms, 12 k-points, 7 steps): 3.2 min on 16 vCPUs (AMD EPYC)"}, {"method": "PBE0", "program": "dft", "values": {"volume": 14.96, "a": 8.446, "b": 10.75, "c": 8.462, "β": 110.88}, "minus_measured": {"volume": 0.15, "a": 0.012, "b": 0.028, "c": 0.026, "β": -0.42}, "volume_above_measured_percent": 1.0, "vCPU_hours": 0.73, "longest_run": "PBE0 relaxation (24 atoms, 12 k-points, 5 steps): 47 s on 16 vCPUs (Intel Xeon)"}, {"method": "r²SCAN0", "program": "dft", "values": {"volume": 14.72, "a": 8.401, "b": 10.704, "c": 8.413, "β": 110.98}, "minus_measured": {"volume": -0.09, "a": -0.033, "b": -0.018, "c": -0.023, "β": -0.32}, "volume_above_measured_percent": -0.6, "vCPU_hours": 0.68, "longest_run": "r²SCAN0 relaxation (24 atoms, 12 k-points, 6 steps): 47 s on 16 vCPUs (Intel Xeon)"}, {"method": "r²SCANh", "program": "dft", "values": {"volume": 14.82, "a": 8.423, "b": 10.731, "c": 8.433, "β": 111.06}, "minus_measured": {"volume": 0.01, "a": -0.011, "b": 0.009, "c": -0.003, "β": -0.24}, "volume_above_measured_percent": 0.1, "vCPU_hours": 0.51, "longest_run": "r²SCANh relaxation (24 atoms, 12 k-points, 4 steps): 24 s on 16 vCPUs (AMD EPYC)"}]}}